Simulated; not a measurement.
{"formula": "Bi2Te3", "space_group": "R-3m", "property": "formation and cohesive energy", "units": {"formation energy": "eV per atom", "cohesive energy": "eV per atom"}, "notes": ["A measured enthalpy of formation is usually for about 298 K, and from the elements in their standard states. It includes zero-point motion and the heat that the compound and its elements take up from 0 K, which a calculated formation energy leaves out.", "The measured volume is a single paper's, mostly at room temperature, and other papers' can differ from it by 1 or 2%.", "The starting structure is a measured one from the Crystallography Open Database, with 5 atoms in the primitive cell.", "A method without structure_from relaxed the crystal itself. Its time sums all of its runs on this crystal, with any search of magnetic orders. A method with structure_from starts from that ground state, whose runs its time leaves out, and so does one with relaxed_again_from, which then relaxes the crystal by its own method. Runs on elements and free atoms, which many crystals share, are mostly left out too. Machines differ, so like runs' times can differ severalfold. K-points are counted before symmetry."], "caution": "Some of these results are doubtful; see the notes after them.", "measured": [{"quantity": "enthalpy of formation", "value": -0.164, "conditions": "at 298 K, by electromotive force measurements, taken here to be of the form with space group R-3m", "source": "Hasanova et al., Condensed Matter and Interphases, 2020"}, {"quantity": "cohesive energy", "value": 2.33, "conditions": "as an enthalpy, which we made from the first enthalpy of formation above and the elements' measured enthalpies of atomisation at 298 K", "source": "for the elements, Li, A Compendium of Geochemistry, 2000, Table I-2, mostly from the NBS tables of 1982; Grønvold et al., The Actinide Chalcogenides, 1984, as quoted by Chandrasekharaiah and Margrave, J. Phys. Chem. Ref. Data 23, 499, 1994", "remark": "Vibrations, and the free atoms' spin–orbit coupling, usually put such a value below the cohesive energy that is calculated without them, most of all with light or with heavy elements."}], "calculated": {"learned potentials": [{"method": "MACE-MPA-0 (a learned potential that was trained on PBE), at its own relaxed structure and not DFT's", "program": "UPET 0.3.1; MACE 0.3.16; ASE 3.30", "values": {"formation energy": -0.276}, "minus_measured": {"formation energy": -0.112}, "vCPU_hours": 0.22, "longest_run": "The learned potentials MACE-MPA-0, PET-MAD, PET-OMat and PET-OMATPES, relaxation in each (17 atoms): 29 s on 4 vCPUs (Intel Xeon)", "time_is_shared_with": ["PET-MAD", "PET-OMATPES", "PET-OMat"]}, {"method": "PET-MAD (a learned potential that was trained on r²SCAN), at its own relaxed structure and not DFT's", "program": "UPET 0.3.1; MACE 0.3.16; ASE 3.30", "values": {"formation energy": -0.29}, "minus_measured": {"formation energy": -0.126}, "vCPU_hours": 0.22, "longest_run": "The learned potentials MACE-MPA-0, PET-MAD, PET-OMat and PET-OMATPES, relaxation in each (17 atoms): 29 s on 4 vCPUs (Intel Xeon)", "time_is_shared_with": ["PET-OMATPES", "PET-OMat", "MACE-MPA-0"]}, {"method": "PET-OMat (a learned potential that was trained on PBE), at its own relaxed structure and not DFT's", "program": "UPET 0.3.1; MACE 0.3.16; ASE 3.30", "values": {"formation energy": -0.229}, "minus_measured": {"formation energy": -0.065}, "vCPU_hours": 0.22, "longest_run": "The learned potentials MACE-MPA-0, PET-MAD, PET-OMat and PET-OMATPES, relaxation in each (17 atoms): 29 s on 4 vCPUs (Intel Xeon)", "time_is_shared_with": ["PET-MAD", "PET-OMATPES", "MACE-MPA-0"]}, {"method": "PET-OMATPES (a learned potential that was trained on r²SCAN), at its own relaxed structure and not DFT's", "program": "UPET 0.3.1; MACE 0.3.16; ASE 3.30", "values": {"formation energy": -0.292}, "minus_measured": {"formation energy": -0.128}, "vCPU_hours": 0.22, "longest_run": "The learned potentials MACE-MPA-0, PET-MAD, PET-OMat and PET-OMATPES, relaxation in each (17 atoms): 29 s on 4 vCPUs (Intel Xeon)", "time_is_shared_with": ["PET-MAD", "PET-OMat", "MACE-MPA-0"]}], "the local density approximation": [{"method": "LDA", "program": "our DFT code", "notes": ["Its PAW files were made for PBE, and in tests two programs' LDA formation energies typically differed by 0.01 eV per atom, and by 0.02 in oxides."], "values": {"formation energy": -0.212}, "minus_measured": {"formation energy": -0.048}, "volume_above_measured_percent": -3.6, "vCPU_hours": 0.14, "longest_run": "Our DFT code, LDA relaxation (5 atoms, 121 k-points, 8 steps): 36 s on 4 vCPUs (Intel Xeon)"}], "GGAs": [{"method": "AM05", "program": "VASP 6.6.1", "caution": "Some of these results are doubtful; see the notes after them.", "values": {"formation energy": -0.219}, "minus_measured": {"formation energy": -0.055}, "volume_above_measured_percent": 48.5}, {"method": "BLYP", "program": "our DFT code", "caution": "Some of these results are doubtful; see the notes after them.", "values": {"formation energy": -0.233}, "minus_measured": {"formation energy": -0.069}, "volume_above_measured_percent": 74.5, "vCPU_hours": 0.37, "longest_run": "Our DFT code, BLYP relaxation (5 atoms, 100 k-points, 19 steps): 70 s on 4 vCPUs (Intel Xeon)"}, {"method": "PBE", "program": "VASP 6.6.1", "values": {"formation energy": -0.232}, "minus_measured": {"formation energy": -0.068}, "volume_above_measured_percent": 11.2}, {"method": "PBE", "program": "our DFT code", "values": {"formation energy": -0.24}, "minus_measured": {"formation energy": -0.076}, "volume_above_measured_percent": 8.7, "vCPU_hours": 0.27, "longest_run": "Our DFT code, PBE relaxation (5 atoms, 121 k-points, 12 steps): 1.7 min on 4 vCPUs (Intel Xeon)"}, {"method": "PBEsol", "program": "our DFT code", "values": {"formation energy": -0.222}, "minus_measured": {"formation energy": -0.058}, "volume_above_measured_percent": -0.9, "vCPU_hours": 0.15, "longest_run": "Our DFT code, PBEsol relaxation (5 atoms, 121 k-points, 9 steps): 40 s on 4 vCPUs (Intel Xeon)"}, {"method": "PBEsol", "program": "VASP 6.6.1", "values": {"formation energy": -0.206}, "minus_measured": {"formation energy": -0.042}, "volume_above_measured_percent": 0.2}, {"method": "revPBE", "program": "our DFT code", "caution": "Some of these results are doubtful; see the notes after them.", "values": {"formation energy": -0.264}, "minus_measured": {"formation energy": -0.1}, "volume_above_measured_percent": 45.2, "vCPU_hours": 0.19, "longest_run": "Our DFT code, revPBE relaxation (5 atoms, 121 k-points, 24 steps): 57 s on 4 vCPUs (Intel Xeon)"}, {"method": "RPBE", "program": "our DFT code", "caution": "Some of these results are doubtful; see the notes after them.", "values": {"formation energy": -0.254}, "minus_measured": {"formation energy": -0.09}, "volume_above_measured_percent": 34.2, "vCPU_hours": 0.13, "longest_run": "Our DFT code, RPBE relaxation (5 atoms, 121 k-points, 16 steps): 37 s on 4 vCPUs (Intel Xeon)"}], "GGAs with dispersion forces": [{"method": "BEEF-vdW", "program": "VASP 6.6.1", "values": {"formation energy": -0.234}, "minus_measured": {"formation energy": -0.07}, "volume_above_measured_percent": 12.9}, {"method": "optB86b-vdW", "program": "VASP 6.6.1", "values": {"formation energy": -0.217}, "minus_measured": {"formation energy": -0.053}, "volume_above_measured_percent": 3.2}, {"method": "optB88-vdW", "program": "VASP 6.6.1", "values": {"formation energy": -0.223}, "minus_measured": {"formation energy": -0.059}, "volume_above_measured_percent": 6.0}, {"method": "PBE+D3", "program": "our DFT code", "values": {"formation energy": -0.231}, "minus_measured": {"formation energy": -0.067}, "volume_above_measured_percent": -0.7, "vCPU_hours": 0.25, "longest_run": "Our DFT code, PBE+D3 relaxation (5 atoms, 338 k-points, 7 steps): 98 s on 4 vCPUs (Intel Xeon)"}, {"method": "rev-vdW-DF2", "program": "VASP 6.6.1", "values": {"formation energy": -0.215}, "minus_measured": {"formation energy": -0.051}, "volume_above_measured_percent": 3.7}, {"method": "revPBE+D3", "program": "our DFT code", "values": {"formation energy": -0.232}, "minus_measured": {"formation energy": -0.068}, "volume_above_measured_percent": -3.2, "vCPU_hours": 0.094, "longest_run": "Our DFT code, revPBE+D3 relaxation (5 atoms, 338 k-points, 6 steps): 33 s on 4 vCPUs (Intel Xeon)"}, {"method": "rVV10", "program": "VASP 6.6.1", "values": {"formation energy": -0.215}, "minus_measured": {"formation energy": -0.051}, "volume_above_measured_percent": 7.9}, {"method": "vdW-DF-cx", "program": "VASP 6.6.1", "values": {"formation energy": -0.21}, "minus_measured": {"formation energy": -0.046}, "volume_above_measured_percent": 0.9}, {"method": "vdW-DF2", "program": "VASP 6.6.1", "values": {"formation energy": -0.215}, "minus_measured": {"formation energy": -0.051}, "volume_above_measured_percent": 19.0}, {"method": "vdW-DF3-opt2", "program": "VASP 6.6.1", "values": {"formation energy": -0.212}, "minus_measured": {"formation energy": -0.048}, "volume_above_measured_percent": 2.9}, {"method": "BEEF-vdW, with its ensemble's spread", "program": "VASP 6.6.1", "relaxed_again_from": "r²SCAN+rVV10", "uncertainty_of_the_calculation": {"formation energy": 0.06}, "values": {"formation energy": -0.234}, "minus_measured": {"formation energy": -0.07}}], "meta-GGAs": [{"method": "LAK", "program": "VASP 6.6.1", "values": {"formation energy": -0.174}, "minus_measured": {"formation energy": -0.01}, "volume_above_measured_percent": 15.5}, {"method": "OFR2", "program": "VASP 6.6.1", "notes": ["In our tests this functional took one or more elements, which it isn't run on, to energies that seem too low by over 0.1 eV per atom. A compound could do the same."], "values": {"formation energy": -0.247}, "minus_measured": {"formation energy": -0.083}, "volume_above_measured_percent": 2.7}, {"method": "revTPSS", "program": "VASP 6.6.1", "notes": ["In our tests this functional took one or more elements, which it isn't run on, to energies that seem too low by over 0.1 eV per atom. A compound could do the same."], "values": {"formation energy": -0.249}, "minus_measured": {"formation energy": -0.085}, "volume_above_measured_percent": 2.9}, {"method": "r²SCAN", "program": "our DFT code", "values": {"formation energy": -0.271, "cohesive energy": 2.55}, "minus_measured": {"formation energy": -0.107, "cohesive energy": 0.22}, "volume_above_measured_percent": 7.7, "vCPU_hours": 0.23, "longest_run": "Our DFT code, r²SCAN relaxation (5 atoms, 121 k-points, 11 steps): 49 s on 4 vCPUs (Intel Xeon)"}, {"method": "r²SCAN", "program": "VASP 6.6.1", "values": {"formation energy": -0.268, "cohesive energy": 2.54}, "minus_measured": {"formation energy": -0.104, "cohesive energy": 0.21}, "volume_above_measured_percent": 8.9}, {"method": "r²SCAN", "program": "ABINIT 10.8.3", "values": {"formation energy": -0.273}, "minus_measured": {"formation energy": -0.109}, "volume_above_measured_percent": 8.5}, {"method": "r²SCAN+D3", "program": "our DFT code", "values": {"formation energy": -0.271}, "minus_measured": {"formation energy": -0.107}, "volume_above_measured_percent": 3.3, "vCPU_hours": 0.21, "longest_run": "Our DFT code, r²SCAN+D3 relaxation (5 atoms, 338 k-points, 8 steps): 47 s on 4 vCPUs (Intel Xeon)"}, {"method": "r²SCAN+D4", "program": "our DFT code", "values": {"formation energy": -0.272}, "minus_measured": {"formation energy": -0.108}, "volume_above_measured_percent": 4.4, "vCPU_hours": 0.21, "longest_run": "Our DFT code, r²SCAN+D4 relaxation (5 atoms, 338 k-points, 8 steps): 46 s on 4 vCPUs (Intel Xeon)"}, {"method": "r²SCAN+rVV10", "program": "our DFT code", "values": {"formation energy": -0.271, "cohesive energy": 2.79}, "minus_measured": {"formation energy": -0.107, "cohesive energy": 0.46}, "volume_above_measured_percent": 3.3, "vCPU_hours": 0.44, "longest_run": "Our DFT code, r²SCAN+rVV10 relaxation (5 atoms, 121 k-points, 10 steps): 67 s on 4 vCPUs (Intel Xeon)"}, {"method": "r²SCAN-L", "program": "VASP 6.6.1", "notes": ["In our tests this functional took one or more elements, which it isn't run on, to energies that seem too low by over 0.1 eV per atom. A compound could do the same."], "values": {"formation energy": -0.274}, "minus_measured": {"formation energy": -0.11}, "volume_above_measured_percent": 9.3}, {"method": "r²SCAN+rVV10, corrected for spin–orbit coupling", "program": "our DFT code", "structure_from": "r²SCAN+rVV10", "spin_orbit_shift_from": {"formation energy": "r²SCAN+rVV10+SOC in our DFT code"}, "values": {"formation energy": -0.193}, "minus_measured": {"formation energy": -0.029}, "vCPU_hours": 0.32, "longest_run": "Our DFT code, r²SCAN+rVV10+SOC single point with band energies (5 atoms, 100 k-points, with a search for the band edges over many further k-points): 66 s on 16 vCPUs (Intel Xeon)"}, {"method": "r²SCAN, corrected for spin–orbit coupling", "program": "our DFT code", "structure_from": "r²SCAN", "spin_orbit_shift_from": {"formation energy": "r²SCAN+SOC in our DFT code", "cohesive energy": "r²SCAN+SOC in our DFT code"}, "values": {"formation energy": -0.188}, "minus_measured": {"formation energy": -0.024}, "vCPU_hours": 0.028, "longest_run": "Our DFT code, r²SCAN+SOC single point with band energies (5 atoms, 100 k-points, bands at 9 k-points): 25 s on 4 vCPUs (Intel Xeon)"}], "hybrid functionals": [{"method": "B3LYP", "program": "our DFT code", "caution": "Some of these results are doubtful; see the notes after them.", "values": {"formation energy": -0.222}, "minus_measured": {"formation energy": -0.058}, "volume_above_measured_percent": 51.4, "vCPU_hours": 2.7, "longest_run": "Our DFT code, B3LYP relaxation (5 atoms, 50 k-points, 22 steps): 6.9 min on 16 vCPUs (Intel Xeon)"}, {"method": "HSE06", "program": "our DFT code", "values": {"formation energy": -0.259}, "minus_measured": {"formation energy": -0.095}, "volume_above_measured_percent": 7.1, "vCPU_hours": 1.8, "longest_run": "Our DFT code, HSE06 relaxation (5 atoms, 50 k-points, 7 steps): 5.1 min on 16 vCPUs (Intel Xeon)"}, {"method": "HSE06+D3", "program": "our DFT code", "values": {"formation energy": -0.259}, "minus_measured": {"formation energy": -0.095}, "volume_above_measured_percent": -4.6, "vCPU_hours": 1.5, "longest_run": "Our DFT code, HSE06+D3 relaxation (5 atoms, 50 k-points, 6 steps): 2.8 min on 16 vCPUs (Intel Xeon)"}, {"method": "HSEsol", "program": "our DFT code", "values": {"formation energy": -0.251}, "minus_measured": {"formation energy": -0.087}, "volume_above_measured_percent": -0.3, "vCPU_hours": 1.1, "longest_run": "Our DFT code, HSEsol relaxation (5 atoms, 50 k-points, 8 steps): 2.4 min on 16 vCPUs (Intel Xeon)"}, {"method": "PBE0", "program": "our DFT code", "values": {"formation energy": -0.26}, "minus_measured": {"formation energy": -0.096}, "volume_above_measured_percent": 7.2, "vCPU_hours": 1.8, "longest_run": "Our DFT code, PBE0 relaxation (5 atoms, 50 k-points, 7 steps): 5.1 min on 16 vCPUs (Intel Xeon)"}, {"method": "r²SCAN0", "program": "our DFT code", "values": {"formation energy": -0.262}, "minus_measured": {"formation energy": -0.098}, "volume_above_measured_percent": 6.2, "vCPU_hours": 5.5, "longest_run": "Our DFT code, r²SCAN0 single point with band energies (5 atoms, 100 k-points, bands at 6 k-points): 10 min on 16 vCPUs (Intel Xeon)"}, {"method": "r²SCANh", "program": "our DFT code", "values": {"formation energy": -0.271}, "minus_measured": {"formation energy": -0.107}, "volume_above_measured_percent": 7.0, "vCPU_hours": 1.1, "longest_run": "Our DFT code, r²SCANh single point with band energies (5 atoms, 100 k-points, bands at 6 k-points): 76 s on 16 vCPUs (Intel Xeon)"}, {"method": "HSE06, corrected for spin–orbit coupling", "program": "our DFT code", "structure_from": "HSE06", "spin_orbit_shift_from": {"formation energy": "r²SCAN+SOC in our DFT code"}, "values": {"formation energy": -0.172}, "minus_measured": {"formation energy": -0.008}, "vCPU_hours": 8.8, "longest_run": "Our DFT code, HSE06+SOC single point with band energies (5 atoms, 100 k-points, bands at 6 k-points): 13 min on 16 vCPUs (Intel Xeon)"}], "the RPA": [{"method": "RPA", "program": "VASP 6.6.1", "structure_from": "r²SCAN+rVV10", "uncertainty_of_the_calculation": {"formation energy": 0.03, "cohesive energy": 0.06}, "notes": ["The RPA's orbitals, r²SCAN's and not PBEsol's, were chosen here partly because they matched measured energies and volumes slightly better, in tests that may have included this crystal."], "values": {"formation energy": -0.25, "cohesive energy": 2.59}, "minus_measured": {"formation energy": -0.09, "cohesive energy": 0.26}}], "quantum Monte Carlo and coupled clusters": [{"method": "AFQMC", "program": "Our DFT code; VASP 6.6.1", "structure_from": "r²SCAN+rVV10", "uncertainty_of_the_calculation": {"cohesive energy": 0.12}, "notes": ["Our DFT code calculated the energy by auxiliary-field quantum Monte Carlo (AFQMC) for the structure that r²SCAN+rVV10 relaxed, in a supercell of 20 atoms at one k-point, with a basis made from PBEsol's orbitals. VASP carried it to the infinite crystal by the random-phase approximation (RPA) on Hartree–Fock orbitals."], "values": {"cohesive energy": 2.76}, "minus_measured": {"cohesive energy": 0.43}}, {"method": "diffusion Monte Carlo", "program": "QMCPACK 4.4.0; Quantum ESPRESSO 7.5", "structure_from": "r²SCAN+rVV10", "uncertainty_of_the_calculation": {"cohesive energy": 0.1}, "notes": ["In our tests, compounds of Ga, Ge, In, Sn, Pb and Bi, whose pseudopotentials have the outer d shell in the core, were bound from 0.5 eV too strongly to 1.2 too weakly for each such atom, so the cohesive energy of Bi₂Te₃ may be off by up to 0.48 eV per atom, beyond its error.", "Spin–orbit coupling, which is left out, lowers the free atoms by about 0.52 eV per atom, by measured or calculated levels, so the cohesive energy of Bi₂Te₃ is too high by up to about that much, here and in a functional alike."], "values": {"cohesive energy": 2.67}, "minus_measured": {"cohesive energy": 0.34}}]}, "notes_on_the_results": {"notes_on_several_methods": [{"methods": ["AM05", "BLYP", "revPBE", "RPBE", "B3LYP"], "note": "Its relaxation moved far from the starting structure, so its bonding may differ from the real crystal's."}, {"methods": ["AM05", "BLYP", "revPBE", "RPBE", "B3LYP"], "note": "Its layers, chains or molecules are all but unbound in this functional, so its volume probably depends on where the relaxation stopped."}]}}